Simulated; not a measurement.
{"formula": "Cu3Au", "space_group": "Pm-3m", "property": "stiffness", "units": {"bulk modulus": "GPa"}, "notes": ["Crystals usually soften as they warm, so a modulus that is measured at room temperature tends to lie below the true one at 0 K.", "The starting structure is a measured one from the Crystallography Open Database, with 4 atoms in the primitive cell.", "A method without structure_from relaxed the crystal itself. Its time sums all of its runs on this crystal, with any search of magnetic orders. A method with structure_from starts from that ground state, whose runs its time leaves out, and so does one with relaxed_again_from, which then relaxes the crystal by its own method. Runs on elements and free atoms, which many crystals share, are mostly left out too. Machines differ, so like runs' times can differ severalfold. K-points are counted before symmetry."], "notes_on_several_methods": [{"methods": ["B3LYP", "HSEsol", "PBE0", "r²SCAN0", "r²SCANh"], "note": "Those differ slightly, which adds to the error of any difference between the runs, and can by itself fail a check."}], "caution": "Some of these results are doubtful; see the notes after them.", "measured": [{"quantity": "bulk modulus", "value": 152, "source": "quoted by Ward et al., arXiv:1209.0619, 2012"}], "calculated": {"the local density approximation": [{"method": "LDA", "program": "our DFT code", "structure_from": "LDA", "calculation": "small strains", "values": {"bulk modulus": 191}, "minus_measured": {"bulk modulus": 39}, "vCPU_hours": 0.11, "longest_run": "Our DFT code, LDA relaxation in a fixed cell for the elastic constants (4 atoms, 20×20×20 k-mesh, 1 step): 16 s on 16 vCPUs (Intel Xeon)"}], "GGAs": [{"method": "AM05", "program": "VASP 6.6.1", "structure_from": "AM05", "calculation": "small strains", "values": {"bulk modulus": 169}, "minus_measured": {"bulk modulus": 17}}, {"method": "BLYP", "program": "our DFT code", "structure_from": "BLYP", "calculation": "small strains", "values": {"bulk modulus": 113}, "minus_measured": {"bulk modulus": -39}, "vCPU_hours": 0.093, "longest_run": "Our DFT code, BLYP relaxation in a fixed cell for the elastic constants (4 atoms, 19×19×19 k-mesh, 1 step): 12 s on 16 vCPUs (AMD EPYC)"}, {"method": "PBE", "program": "our DFT code", "structure_from": "PBE", "calculation": "small strains", "values": {"bulk modulus": 142}, "minus_measured": {"bulk modulus": -10}, "vCPU_hours": 0.076, "longest_run": "Our DFT code, PBE relaxation in a fixed cell for the elastic constants (4 atoms, 20×20×20 k-mesh, 1 step): 9 s on 16 vCPUs (AMD EPYC)"}, {"method": "PBEsol", "program": "our DFT code", "structure_from": "PBEsol", "calculation": "small strains", "values": {"bulk modulus": 171}, "minus_measured": {"bulk modulus": 19}, "vCPU_hours": 0.098, "longest_run": "Our DFT code, PBEsol relaxation in a fixed cell for the elastic constants (4 atoms, 20×20×20 k-mesh, 1 step): 12 s on 16 vCPUs (AMD EPYC)"}, {"method": "revPBE", "program": "our DFT code", "structure_from": "revPBE", "calculation": "small strains", "values": {"bulk modulus": 129}, "minus_measured": {"bulk modulus": -23}, "vCPU_hours": 0.071, "longest_run": "Our DFT code, revPBE relaxation in a fixed cell for the elastic constants (4 atoms, 19×19×19 k-mesh, 1 step): 8 s on 16 vCPUs (AMD EPYC)"}, {"method": "RPBE", "program": "our DFT code", "structure_from": "RPBE", "calculation": "small strains", "values": {"bulk modulus": 125}, "minus_measured": {"bulk modulus": -27}, "vCPU_hours": 0.076, "longest_run": "Our DFT code, RPBE relaxation in a fixed cell for the elastic constants (4 atoms, 19×19×19 k-mesh, 1 step): 10 s on 16 vCPUs (AMD EPYC)"}], "GGAs with dispersion forces": [{"method": "BEEF-vdW", "program": "VASP 6.6.1", "structure_from": "BEEF-vdW", "calculation": "small strains", "values": {"bulk modulus": 123}, "minus_measured": {"bulk modulus": -29}}, {"method": "optB86b-vdW", "program": "VASP 6.6.1", "structure_from": "optB86b-vdW", "calculation": "small strains", "values": {"bulk modulus": 153}, "minus_measured": {"bulk modulus": 1}}, {"method": "optB88-vdW", "program": "VASP 6.6.1", "structure_from": "optB88-vdW", "calculation": "small strains", "values": {"bulk modulus": 141}, "minus_measured": {"bulk modulus": -11}}, {"method": "PBE+D3", "program": "our DFT code", "structure_from": "PBE+D3", "calculation": "small strains", "values": {"bulk modulus": 167}, "minus_measured": {"bulk modulus": 15}, "vCPU_hours": 0.093, "longest_run": "Our DFT code, PBE+D3 relaxation in a fixed cell for the elastic constants (4 atoms, 20×20×20 k-mesh, 1 step): 13 s on 16 vCPUs (Intel Xeon)"}, {"method": "rev-vdW-DF2", "program": "VASP 6.6.1", "structure_from": "rev-vdW-DF2", "calculation": "small strains", "values": {"bulk modulus": 149}, "minus_measured": {"bulk modulus": -3}}, {"method": "revPBE+D3", "program": "our DFT code", "structure_from": "revPBE+D3", "calculation": "small strains", "values": {"bulk modulus": 178}, "minus_measured": {"bulk modulus": 26}, "vCPU_hours": 0.08, "longest_run": "Our DFT code, revPBE+D3 relaxation in a fixed cell for the elastic constants (4 atoms, 20×20×20 k-mesh, 1 step): 10 s on 16 vCPUs (AMD EPYC)"}, {"method": "rVV10", "program": "VASP 6.6.1", "structure_from": "rVV10", "calculation": "small strains", "values": {"bulk modulus": 137}, "minus_measured": {"bulk modulus": -15}}, {"method": "vdW-DF-cx", "program": "VASP 6.6.1", "structure_from": "vdW-DF-cx", "calculation": "small strains", "values": {"bulk modulus": 163}, "minus_measured": {"bulk modulus": 11}}, {"method": "vdW-DF2", "program": "VASP 6.6.1", "structure_from": "vdW-DF2", "calculation": "small strains", "values": {"bulk modulus": 96.6}, "minus_measured": {"bulk modulus": -55.4}}, {"method": "vdW-DF3-opt2", "program": "VASP 6.6.1", "structure_from": "vdW-DF3-opt2", "calculation": "small strains", "values": {"bulk modulus": 151}, "minus_measured": {"bulk modulus": -1}}], "meta-GGAs": [{"method": "LAK", "program": "VASP 6.6.1", "structure_from": "LAK", "calculation": "small strains", "values": {"bulk modulus": 134}, "minus_measured": {"bulk modulus": -18}}, {"method": "MS2", "program": "VASP 6.6.1", "structure_from": "MS2", "calculation": "small strains", "values": {"bulk modulus": 170}, "minus_measured": {"bulk modulus": 18}}, {"method": "OFR2", "program": "VASP 6.6.1", "structure_from": "OFR2", "calculation": "small strains", "values": {"bulk modulus": 164}, "minus_measured": {"bulk modulus": 12}}, {"method": "revTPSS", "program": "VASP 6.6.1", "structure_from": "revTPSS", "calculation": "small strains", "values": {"bulk modulus": 175}, "minus_measured": {"bulk modulus": 23}}, {"method": "r²SCAN", "program": "our DFT code", "structure_from": "r²SCAN", "calculation": "small strains", "values": {"bulk modulus": 161}, "minus_measured": {"bulk modulus": 9}, "vCPU_hours": 0.22, "longest_run": "Our DFT code, r²SCAN relaxation in a fixed cell for the elastic constants (4 atoms, 20×20×20 k-mesh, 1 step): 31 s on 16 vCPUs (AMD EPYC)"}, {"method": "r²SCAN", "program": "VASP 6.6.1", "structure_from": "r²SCAN", "calculation": "small strains", "values": {"bulk modulus": 161}, "minus_measured": {"bulk modulus": 9}}, {"method": "r²SCAN+D3", "program": "our DFT code", "structure_from": "r²SCAN+D3", "calculation": "small strains", "values": {"bulk modulus": 173}, "minus_measured": {"bulk modulus": 21}, "vCPU_hours": 0.16, "longest_run": "Our DFT code, r²SCAN+D3 relaxation in a fixed cell for the elastic constants (4 atoms, 20×20×20 k-mesh, 1 step): 19 s on 16 vCPUs (AMD EPYC)"}, {"method": "r²SCAN+D4", "program": "our DFT code", "structure_from": "r²SCAN+D4", "calculation": "small strains", "values": {"bulk modulus": 168}, "minus_measured": {"bulk modulus": 16}, "vCPU_hours": 0.32, "longest_run": "Our DFT code, r²SCAN+D4 relaxation in a fixed cell for the elastic constants (4 atoms, 20×20×20 k-mesh, 1 step): 34 s on 16 vCPUs (AMD EPYC)"}, {"method": "r²SCAN+rVV10", "program": "our DFT code", "structure_from": "r²SCAN+rVV10", "calculation": "small strains", "values": {"bulk modulus": 171}, "minus_measured": {"bulk modulus": 19}, "vCPU_hours": 0.18, "longest_run": "Our DFT code, r²SCAN+rVV10 relaxation in a fixed cell for the elastic constants (4 atoms, 20×20×20 k-mesh, 1 step): 22 s on 16 vCPUs (AMD EPYC)"}, {"method": "SCAN", "program": "VASP 6.6.1", "structure_from": "SCAN", "calculation": "small strains", "values": {"bulk modulus": 165}, "minus_measured": {"bulk modulus": 13}}], "hybrid functionals": [{"method": "B3LYP", "program": "our DFT code", "structure_from": "B3LYP", "calculation": "small strains in a hybrid", "caution": "Some of these results are doubtful; see the notes after them.", "values": {"bulk modulus": 113}, "minus_measured": {"bulk modulus": -39}, "vCPU_hours": 1.6, "longest_run": "Our DFT code, B3LYP single point for the elastic constants (4 atoms, 686 k-points): 1.9 min on 16 vCPUs (Intel Xeon)", "notes_on_the_results": {"notes": ["The stiffness against some strain depends too strongly on the k-mesh.", "With 686 k-points on the coarse mesh in place of 500, the bulk and shear moduli are 112 and 32.5 GPa, and single strains' stiffnesses move by up to 95%."]}}, {"method": "HSE06", "program": "our DFT code", "structure_from": "HSE06", "calculation": "small strains in HSE06", "notes": ["Our DFT code strained the relaxed crystal in HSE06. Its stresses are corrected for a coarse k-mesh by runs of r²SCAN."], "caution": "Some of these results are doubtful; see the notes after them.", "values": {"bulk modulus": 135}, "minus_measured": {"bulk modulus": -17}, "vCPU_hours": 1.5, "longest_run": "Our DFT code, HSE06 single point for the elastic constants (4 atoms, 686 k-points): 91 s on 16 vCPUs (AMD EPYC)", "notes_on_the_results": {"notes": ["With 686 k-points on the coarse mesh in place of 500, the bulk and shear moduli are 135 and 47.7 GPa, and single strains' stiffnesses move by up to 32%."]}}, {"method": "HSE06+D3", "program": "our DFT code", "structure_from": "HSE06+D3", "calculation": "small strains in HSE06", "notes": ["Our DFT code strained the relaxed crystal in HSE06+D3. Its stresses are corrected for a coarse k-mesh by runs of r²SCAN+rVV10."], "caution": "Some of these results are doubtful; see the notes after them.", "values": {"bulk modulus": 168}, "minus_measured": {"bulk modulus": 16}, "vCPU_hours": 1.4, "longest_run": "Our DFT code, HSE06+D3 single point for the elastic constants (4 atoms, 686 k-points): 97 s on 16 vCPUs (Intel Xeon)", "notes_on_the_results": {"notes": ["With 686 k-points on the coarse mesh in place of 500, the bulk and shear moduli are 169 and 63.7 GPa, and single strains' stiffnesses move by up to 30%."]}}, {"method": "HSEsol", "program": "our DFT code", "structure_from": "HSEsol", "calculation": "small strains in a hybrid", "notes": ["Our DFT code strained the relaxed crystal in HSEsol. Its stresses are corrected for a coarse k-mesh by runs of r²SCAN."], "caution": "Some of these results are doubtful; see the notes after them.", "values": {"bulk modulus": 156}, "minus_measured": {"bulk modulus": 4}, "vCPU_hours": 1.5, "longest_run": "Our DFT code, HSEsol single point for the elastic constants (4 atoms, 686 k-points): 70 s on 16 vCPUs (Intel Xeon)", "notes_on_the_results": {"notes": ["With 686 k-points on the coarse mesh in place of 500, the bulk and shear moduli are 156 and 55.0 GPa, and single strains' stiffnesses move by up to 32%."]}}, {"method": "PBE0", "program": "our DFT code", "structure_from": "PBE0", "calculation": "small strains in a hybrid", "caution": "Some of these results are doubtful; see the notes after them.", "values": {"bulk modulus": 137}, "minus_measured": {"bulk modulus": -15}, "vCPU_hours": 2.0, "longest_run": "Our DFT code, PBE0 relaxation in a fixed cell for the elastic constants (4 atoms, 500 k-points, 1 step): 2.4 min on 16 vCPUs (Intel Xeon)", "notes_on_the_results": {"notes": ["The stiffness against some strain depends too strongly on the k-mesh.", "With 686 k-points on the coarse mesh in place of 500, the bulk and shear moduli are 137 and 49.5 GPa, and single strains' stiffnesses move by up to 87%."]}}, {"method": "r²SCAN0", "program": "our DFT code", "structure_from": "r²SCAN0", "calculation": "small strains in a hybrid", "caution": "Some of these results are doubtful; see the notes after them.", "values": {"bulk modulus": 147}, "minus_measured": {"bulk modulus": -5}, "vCPU_hours": 2.3, "longest_run": "Our DFT code, r²SCAN0 relaxation in a fixed cell for the elastic constants (4 atoms, 500 k-points, 1 step): 2.0 min on 16 vCPUs (AMD EPYC)", "notes_on_the_results": {"notes": ["The stiffness against some strain depends too strongly on the k-mesh.", "With 686 k-points on the coarse mesh in place of 500, the bulk and shear moduli are 147 and 53.3 GPa, and single strains' stiffnesses move by up to 96%."]}}, {"method": "r²SCANh", "program": "our DFT code", "structure_from": "r²SCANh", "calculation": "small strains in a hybrid", "notes": ["Our DFT code strained the relaxed crystal in r²SCANh. Its stresses are corrected for a coarse k-mesh by runs of r²SCAN.", "With unscreened exchange a metal's shear constants may be further off."], "caution": "Some of these results are doubtful; see the notes after them.", "values": {"bulk modulus": 156}, "minus_measured": {"bulk modulus": 4}, "vCPU_hours": 2.1, "longest_run": "Our DFT code, r²SCANh relaxation in a fixed cell for the elastic constants (4 atoms, 500 k-points, 1 step): 2.1 min on 16 vCPUs (AMD EPYC)", "notes_on_the_results": {"notes": ["With 686 k-points on the coarse mesh in place of 500, the bulk and shear moduli are 156 and 52.1 GPa, and single strains' stiffnesses move by up to 22%."]}}]}, "notes_on_the_results": {"notes_on_several_methods": [{"methods": ["HSE06", "HSE06+D3", "HSEsol", "r²SCANh"], "note": "r²SCAN has next to no gap there, so that correction is rough."}]}}